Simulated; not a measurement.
{"formula": "LiI", "space_group": "Fm-3m", "property": "permittivity and refractive index", "units": {}, "notes": ["An index that is measured with visible or near-infrared light lies above its long-wavelength limit, and the more so the nearer the light is to the gap.", "The starting structure is a measured one from the Crystallography Open Database, with 2 atoms in the primitive cell.", "A method without structure_from relaxed the crystal itself. Its time sums all of its runs on this crystal, with any search of magnetic orders. A method with structure_from starts from that ground state, whose runs its time leaves out, and so does one with relaxed_again_from, which then relaxes the crystal by its own method. Runs on elements and free atoms, which many crystals share, are mostly left out too. Machines differ, so like runs' times can differ severalfold. K-points are counted before symmetry."], "measured": [{"quantity": "electronic permittivity", "value": 3.8, "source": "quoted on the web site tf.uni-kiel.de"}, {"quantity": "refractive index", "value": 1.955, "conditions": "for light of 589 nm", "source": "quoted by Li, Journal of Physical and Chemical Reference Data, 1976"}], "calculated": {"the local density approximation": [{"method": "LDA", "program": "our DFT code", "structure_from": "LDA", "calculation": "the dielectric response", "qualified_as": {"refractive index": "of the electrons alone, at long wavelengths; not at the measured wavelength"}, "values": {"electronic permittivity": 4.48, "refractive index": 2.12}, "minus_measured": {"electronic permittivity": 0.68}, "vCPU_hours": 0.013, "longest_run": "Our DFT code, LDA DFPT Γ-point phonons, permittivity and Born charges with their ground state (2 atoms, 6×6×6 k-mesh, 6×6×6 k-mesh for the field's response in a reduced basis): 6 s on 4 vCPUs (Intel Xeon)"}], "GGAs": [{"method": "BLYP", "program": "our DFT code", "structure_from": "BLYP", "calculation": "the dielectric response", "qualified_as": {"refractive index": "of the electrons alone, at long wavelengths; not at the measured wavelength"}, "caution": "Some of these results are doubtful; see the notes after them.", "values": {"electronic permittivity": 3.79, "refractive index": 1.95}, "minus_measured": {"electronic permittivity": -0.01}, "vCPU_hours": 0.014, "longest_run": "Our DFT code, BLYP DFPT Γ-point phonons, permittivity and Born charges with their ground state (2 atoms, 6×6×6 k-mesh, 6×6×6 k-mesh for the field's response in a reduced basis): 13 s on 4 vCPUs (Intel Xeon)", "notes_on_the_results": {"notes": ["The static permittivity is too unsure to count as a result. A polar vibration, at 29i cm⁻¹, is too near zero to tell whether the crystal would distort, since for such a vibration a real frequency under 50 cm⁻¹ can't be told from an imaginary one."]}}, {"method": "PBE", "program": "our DFT code", "structure_from": "PBE", "calculation": "the dielectric response", "qualified_as": {"refractive index": "of the electrons alone, at long wavelengths; not at the measured wavelength"}, "values": {"electronic permittivity": 4.12, "refractive index": 2.03}, "minus_measured": {"electronic permittivity": 0.32}, "vCPU_hours": 0.0078, "longest_run": "Our DFT code, PBE DFPT Γ-point phonons, permittivity and Born charges with their ground state (2 atoms, 6×6×6 k-mesh, 6×6×6 k-mesh for the field's response in a reduced basis): 7 s on 4 vCPUs (Intel Xeon)"}, {"method": "PBEsol", "program": "our DFT code", "structure_from": "PBEsol", "calculation": "the dielectric response", "qualified_as": {"refractive index": "of the electrons alone, at long wavelengths; not at the measured wavelength"}, "values": {"electronic permittivity": 4.34, "refractive index": 2.08}, "minus_measured": {"electronic permittivity": 0.54}, "vCPU_hours": 0.011, "longest_run": "Our DFT code, PBEsol DFPT Γ-point phonons, permittivity and Born charges with their ground state (2 atoms, 6×6×6 k-mesh, 6×6×6 k-mesh for the field's response in a reduced basis): 10 s on 4 vCPUs (Intel Xeon)"}, {"method": "PBEsol", "program": "our DFT code", "structure_from": "r²SCAN+rVV10", "calculation": "the electrons' response", "qualified_as": {"electronic permittivity": "on the structure from r²SCAN+rVV10", "refractive index": "on the structure from r²SCAN+rVV10, of the electrons alone, at long wavelengths; not at the measured wavelength"}, "values": {"electronic permittivity": 4.25, "refractive index": 2.06}, "minus_measured": {"electronic permittivity": 0.45}, "vCPU_hours": 0.0078, "longest_run": "Our DFT code, PBEsol DFPT permittivity and Born charges with their ground state (2 atoms, 6×6×6 k-mesh, 6×6×6 k-mesh for the field's response in a reduced basis): 5 s on 4 vCPUs (Intel Xeon)"}, {"method": "revPBE", "program": "our DFT code", "structure_from": "revPBE", "calculation": "the dielectric response", "qualified_as": {"refractive index": "of the electrons alone, at long wavelengths; not at the measured wavelength"}, "caution": "Some of these results are doubtful; see the notes after them.", "values": {"electronic permittivity": 3.93, "refractive index": 1.98}, "minus_measured": {"electronic permittivity": 0.13}, "vCPU_hours": 0.022, "longest_run": "Our DFT code, revPBE DFPT Γ-point phonons, permittivity and Born charges with their ground state (2 atoms, 6×6×6 k-mesh, 6×6×6 k-mesh for the field's response in a reduced basis): 20 s on 4 vCPUs (Intel Xeon)", "notes_on_the_results": {"notes": ["The static permittivity is too unsure to count as a result. It rests on a polar vibration so soft, at 89 cm⁻¹, that a small error in the forces would change it by more than a fifth."]}}, {"method": "RPBE", "program": "our DFT code", "structure_from": "RPBE", "calculation": "the dielectric response", "qualified_as": {"refractive index": "of the electrons alone, at long wavelengths; not at the measured wavelength"}, "caution": "Some of these results are doubtful; see the notes after them.", "values": {"electronic permittivity": 3.9, "refractive index": 1.98}, "minus_measured": {"electronic permittivity": 0.1}, "vCPU_hours": 0.013, "longest_run": "Our DFT code, RPBE DFPT Γ-point phonons, permittivity and Born charges with their ground state (2 atoms, 6×6×6 k-mesh, 6×6×6 k-mesh for the field's response in a reduced basis): 12 s on 4 vCPUs (Intel Xeon)", "notes_on_the_results": {"notes": ["The static permittivity is too unsure to count as a result. It rests on a polar vibration so soft, at 79 cm⁻¹, that a small error in the forces would change it by more than a fifth."]}}], "GGAs with dispersion forces": [{"method": "PBE+D3", "program": "our DFT code", "structure_from": "PBE+D3", "calculation": "the dielectric response", "qualified_as": {"refractive index": "of the electrons alone, at long wavelengths; not at the measured wavelength"}, "values": {"electronic permittivity": 4.35, "refractive index": 2.09}, "minus_measured": {"electronic permittivity": 0.55}, "vCPU_hours": 0.0089, "longest_run": "Our DFT code, PBE+D3 DFPT Γ-point phonons, permittivity and Born charges with their ground state (2 atoms, 6×6×6 k-mesh, 6×6×6 k-mesh for the field's response in a reduced basis): 8 s on 4 vCPUs (Intel Xeon)"}, {"method": "revPBE+D3", "program": "our DFT code", "structure_from": "revPBE+D3", "calculation": "the dielectric response", "qualified_as": {"refractive index": "of the electrons alone, at long wavelengths; not at the measured wavelength"}, "values": {"electronic permittivity": 4.37, "refractive index": 2.09}, "minus_measured": {"electronic permittivity": 0.57}, "vCPU_hours": 0.011, "longest_run": "Our DFT code, revPBE+D3 DFPT Γ-point phonons, permittivity and Born charges with their ground state (2 atoms, 6×6×6 k-mesh, 6×6×6 k-mesh for the field's response in a reduced basis): 10 s on 4 vCPUs (Intel Xeon)"}], "meta-GGAs": [{"method": "r²SCAN", "program": "our DFT code", "structure_from": "r²SCAN+rVV10", "calculation": "the dielectric response", "qualified_as": {"refractive index": "of the electrons alone, at long wavelengths; not at the measured wavelength"}, "values": {"electronic permittivity": 3.87, "refractive index": 1.97}, "minus_measured": {"electronic permittivity": 0.07}, "vCPU_hours": 0.076, "longest_run": "Our DFT code, r²SCAN DFPT permittivity and Born charges with their ground state (2 atoms, 6×6×6 k-mesh, 6×6×6 k-mesh for the field's response in a reduced basis, 10×10×10 k-mesh for the sum of the electric susceptibility): 36 s on 4 vCPUs (Intel Xeon)"}, {"method": "r²SCAN", "program": "our DFT code", "structure_from": "r²SCAN", "calculation": "the dielectric response", "qualified_as": {"refractive index": "of the electrons alone, at long wavelengths; not at the measured wavelength"}, "values": {"electronic permittivity": 3.81, "refractive index": 1.95}, "minus_measured": {"electronic permittivity": 0.01}, "vCPU_hours": 0.026, "longest_run": "Our DFT code, r²SCAN DFPT Γ-point phonons, permittivity and Born charges with their ground state (2 atoms, 6×6×6 k-mesh, 6×6×6 k-mesh for the field's response in a reduced basis): 23 s on 4 vCPUs (Intel Xeon)"}, {"method": "r²SCAN", "program": "our DFT code", "structure_from": "r²SCAN+D4", "calculation": "the dielectric response", "qualified_as": {"refractive index": "of the electrons alone, at long wavelengths; not at the measured wavelength"}, "values": {"electronic permittivity": 3.85, "refractive index": 1.96}, "minus_measured": {"electronic permittivity": 0.05}, "vCPU_hours": 0.028, "longest_run": "Our DFT code, r²SCAN DFPT permittivity and Born charges with their ground state (2 atoms, 6×6×6 k-mesh, 6×6×6 k-mesh for the field's response in a reduced basis): 18 s on 4 vCPUs (Intel Xeon)"}, {"method": "r²SCAN with spin–orbit coupling, by independent particles and with the shift to HSE06's gap", "program": "our DFT code", "structure_from": "r²SCAN+rVV10", "calculation": "an absorption spectrum with spin–orbit coupling", "values": {"electronic permittivity": 4.1}, "minus_measured": {"electronic permittivity": 0.3}, "vCPU_hours": 0.54, "longest_run": "Our DFT code, r²SCAN+SOC single point with independent-particle optics (2 atoms, 7×7×7 k-mesh, 42×42×42 k-mesh for the optics, 22 empty bands): 1.8 min on 16 vCPUs (AMD EPYC)", "time_is_shared_with": ["r²SCAN with spin–orbit coupling, by independent particles and with the shift to HSE06's gap, at 589 nm", "r²SCAN with spin–orbit coupling, by independent particles and with the shift to HSE06's gap, at long wavelengths"]}, {"method": "r²SCAN with spin–orbit coupling, by independent particles and with the shift to HSE06's gap, at 589 nm", "program": "our DFT code", "structure_from": "r²SCAN+rVV10", "calculation": "an absorption spectrum with spin–orbit coupling", "values": {"refractive index": 2.09}, "minus_measured": {"refractive index": 0.13}, "vCPU_hours": 0.54, "longest_run": "Our DFT code, r²SCAN+SOC single point with independent-particle optics (2 atoms, 7×7×7 k-mesh, 42×42×42 k-mesh for the optics, 22 empty bands): 1.8 min on 16 vCPUs (AMD EPYC)", "time_is_shared_with": ["r²SCAN with spin–orbit coupling, by independent particles and with the shift to HSE06's gap", "r²SCAN with spin–orbit coupling, by independent particles and with the shift to HSE06's gap, at long wavelengths"]}, {"method": "r²SCAN with spin–orbit coupling, by independent particles and with the shift to HSE06's gap, at long wavelengths", "program": "our DFT code", "structure_from": "r²SCAN+rVV10", "calculation": "an absorption spectrum with spin–orbit coupling", "qualified_as": {"refractive index": "not at the measured wavelength"}, "values": {"refractive index": 2.03}, "vCPU_hours": 0.54, "longest_run": "Our DFT code, r²SCAN+SOC single point with independent-particle optics (2 atoms, 7×7×7 k-mesh, 42×42×42 k-mesh for the optics, 22 empty bands): 1.8 min on 16 vCPUs (AMD EPYC)", "time_is_shared_with": ["r²SCAN with spin–orbit coupling, by independent particles and with the shift to HSE06's gap", "r²SCAN with spin–orbit coupling, by independent particles and with the shift to HSE06's gap, at 589 nm"]}, {"method": "r²SCAN+D3", "program": "our DFT code", "structure_from": "r²SCAN+D3", "calculation": "the dielectric response", "qualified_as": {"refractive index": "of the electrons alone, at long wavelengths; not at the measured wavelength"}, "values": {"electronic permittivity": 3.89, "refractive index": 1.97}, "minus_measured": {"electronic permittivity": 0.09}, "vCPU_hours": 0.029, "longest_run": "Our DFT code, r²SCAN+D3 DFPT Γ-point phonons, permittivity and Born charges with their ground state (2 atoms, 6×6×6 k-mesh, 6×6×6 k-mesh for the field's response in a reduced basis): 26 s on 4 vCPUs (Intel Xeon)"}, {"method": "r²SCAN+rVV10", "program": "VASP 6.6.1", "structure_from": "r²SCAN+rVV10", "calculation": "the dielectric response", "qualified_as": {"refractive index": "of the electrons alone, at long wavelengths; not at the measured wavelength"}, "notes": ["VASP calculated the response to a field from finite fields, and the vibrations at Γ from displacements in r²SCAN+rVV10, for the crystal as our DFT code relaxed it."], "values": {"electronic permittivity": 3.87, "refractive index": 1.97}, "minus_measured": {"electronic permittivity": 0.07}}, {"method": "r²SCAN+rVV10 with independent particles and r²SCAN+rVV10's gap", "program": "our DFT code", "structure_from": "r²SCAN+rVV10", "calculation": "an absorption spectrum", "values": {"electronic permittivity": 4.19}, "minus_measured": {"electronic permittivity": 0.39}, "vCPU_hours": 0.0089, "longest_run": "Our DFT code, r²SCAN+rVV10 single point with independent-particle optics (2 atoms, 7×7×7 k-mesh, 11 empty bands): 5 s on 4 vCPUs (Intel Xeon)", "time_is_shared_with": ["r²SCAN+rVV10 with independent particles and r²SCAN+rVV10's gap, at 589 nm", "r²SCAN+rVV10 with independent particles and r²SCAN+rVV10's gap, at long wavelengths"]}, {"method": "r²SCAN+rVV10 with independent particles and r²SCAN+rVV10's gap, at 589 nm", "program": "our DFT code", "structure_from": "r²SCAN+rVV10", "calculation": "an absorption spectrum", "values": {"refractive index": 2.11}, "minus_measured": {"refractive index": 0.15}, "vCPU_hours": 0.0089, "longest_run": "Our DFT code, r²SCAN+rVV10 single point with independent-particle optics (2 atoms, 7×7×7 k-mesh, 11 empty bands): 5 s on 4 vCPUs (Intel Xeon)", "time_is_shared_with": ["r²SCAN+rVV10 with independent particles and r²SCAN+rVV10's gap", "r²SCAN+rVV10 with independent particles and r²SCAN+rVV10's gap, at long wavelengths"]}, {"method": "r²SCAN+rVV10 with independent particles and r²SCAN+rVV10's gap, at long wavelengths", "program": "our DFT code", "structure_from": "r²SCAN+rVV10", "calculation": "an absorption spectrum", "qualified_as": {"refractive index": "not at the measured wavelength"}, "values": {"refractive index": 2.05}, "vCPU_hours": 0.0089, "longest_run": "Our DFT code, r²SCAN+rVV10 single point with independent-particle optics (2 atoms, 7×7×7 k-mesh, 11 empty bands): 5 s on 4 vCPUs (Intel Xeon)", "time_is_shared_with": ["r²SCAN+rVV10 with independent particles and r²SCAN+rVV10's gap", "r²SCAN+rVV10 with independent particles and r²SCAN+rVV10's gap, at 589 nm"]}], "hybrid functionals": [{"method": "B3LYP", "program": "our DFT code", "structure_from": "B3LYP", "calculation": "the dielectric response", "qualified_as": {"refractive index": "of the electrons alone, at long wavelengths; not at the measured wavelength"}, "caution": "Some of these results are doubtful; see the notes after them.", "values": {"electronic permittivity": 3.64, "refractive index": 1.91}, "minus_measured": {"electronic permittivity": -0.16}, "vCPU_hours": 0.18, "longest_run": "Our DFT code, B3LYP DFPT Γ-point phonons with their ground state (2 atoms, 6×6×6 k-mesh): 18 s on 16 vCPUs (Intel Xeon)", "notes_on_the_results": {"notes": ["The static permittivity is too unsure to count as a result. A polar vibration, at 28 cm⁻¹, is too near zero to tell whether the crystal would distort, since for such a vibration a real frequency under 51 cm⁻¹ can't be told from an imaginary one."]}}, {"method": "HSE06", "program": "our DFT code", "structure_from": "HSE06", "calculation": "the dielectric response", "qualified_as": {"refractive index": "of the electrons alone, at long wavelengths; not at the measured wavelength"}, "values": {"electronic permittivity": 3.87, "refractive index": 1.97}, "minus_measured": {"electronic permittivity": 0.07}, "vCPU_hours": 0.18, "longest_run": "Our DFT code, HSE06 DFPT Γ-point phonons with their ground state (2 atoms, 6×6×6 k-mesh): 19 s on 16 vCPUs (Intel Xeon)"}, {"method": "HSE06", "program": "our DFT code", "structure_from": "r²SCAN+rVV10", "calculation": "the electrons' response", "qualified_as": {"electronic permittivity": "on the structure from r²SCAN+rVV10", "refractive index": "on the structure from r²SCAN+rVV10, of the electrons alone, at long wavelengths; not at the measured wavelength"}, "values": {"electronic permittivity": 3.92, "refractive index": 1.98}, "minus_measured": {"electronic permittivity": 0.12}, "vCPU_hours": 0.13, "longest_run": "Our DFT code, HSE06 DFPT permittivity and Born charges with their ground state (2 atoms, 4×4×4 k-mesh, 4×4×4 k-mesh for the field's response in a reduced basis, 3×3×3 k-mesh for the exact exchange in that response): 27 s on 16 vCPUs (AMD EPYC)"}, {"method": "HSE06+D3", "program": "our DFT code", "structure_from": "HSE06+D3", "calculation": "the dielectric response", "qualified_as": {"refractive index": "of the electrons alone, at long wavelengths; not at the measured wavelength"}, "values": {"electronic permittivity": 4.13, "refractive index": 2.03}, "minus_measured": {"electronic permittivity": 0.33}, "vCPU_hours": 0.17, "longest_run": "Our DFT code, HSE06 DFPT permittivity and Born charges with their ground state (2 atoms, 4×4×4 k-mesh, 4×4×4 k-mesh for the field's response in a reduced basis, 3×3×3 k-mesh for the exact exchange in that response): 20 s on 16 vCPUs (Intel Xeon)"}, {"method": "HSEsol", "program": "our DFT code", "structure_from": "HSEsol", "calculation": "the dielectric response", "qualified_as": {"refractive index": "of the electrons alone, at long wavelengths; not at the measured wavelength"}, "values": {"electronic permittivity": 3.99, "refractive index": 2.0}, "minus_measured": {"electronic permittivity": 0.19}, "vCPU_hours": 0.48, "longest_run": "Our DFT code, HSEsol DFPT Γ-point phonons with their ground state (2 atoms, 6×6×6 k-mesh): 58 s on 16 vCPUs (Intel Xeon)"}, {"method": "PBE0", "program": "our DFT code", "structure_from": "PBE0", "calculation": "the dielectric response", "qualified_as": {"refractive index": "of the electrons alone, at long wavelengths; not at the measured wavelength"}, "values": {"electronic permittivity": 3.85, "refractive index": 1.96}, "minus_measured": {"electronic permittivity": 0.05}, "vCPU_hours": 0.18, "longest_run": "Our DFT code, PBE0 DFPT Γ-point phonons with their ground state (2 atoms, 6×6×6 k-mesh): 21 s on 16 vCPUs (Intel Xeon)"}, {"method": "r²SCAN+rVV10 with independent particles and HSE06's gap", "program": "our DFT code", "structure_from": "r²SCAN+rVV10", "calculation": "an absorption spectrum", "values": {"electronic permittivity": 4.11}, "minus_measured": {"electronic permittivity": 0.31}, "vCPU_hours": 0.042, "longest_run": "Our DFT code, r²SCAN+rVV10 single point with independent-particle optics (2 atoms, 7×7×7 k-mesh, 11 empty bands): 15 s on 4 vCPUs (Intel Xeon)", "time_is_shared_with": ["r²SCAN+rVV10 with independent particles and HSE06's gap, at 589 nm", "r²SCAN+rVV10 with independent particles and HSE06's gap, at long wavelengths"]}, {"method": "r²SCAN+rVV10 with independent particles and HSE06's gap, at 589 nm", "program": "our DFT code", "structure_from": "r²SCAN+rVV10", "calculation": "an absorption spectrum", "values": {"refractive index": 2.09}, "minus_measured": {"refractive index": 0.13}, "vCPU_hours": 0.042, "longest_run": "Our DFT code, r²SCAN+rVV10 single point with independent-particle optics (2 atoms, 7×7×7 k-mesh, 11 empty bands): 15 s on 4 vCPUs (Intel Xeon)", "time_is_shared_with": ["r²SCAN+rVV10 with independent particles and HSE06's gap", "r²SCAN+rVV10 with independent particles and HSE06's gap, at long wavelengths"]}, {"method": "r²SCAN+rVV10 with independent particles and HSE06's gap, at long wavelengths", "program": "our DFT code", "structure_from": "r²SCAN+rVV10", "calculation": "an absorption spectrum", "qualified_as": {"refractive index": "not at the measured wavelength"}, "values": {"refractive index": 2.03}, "vCPU_hours": 0.042, "longest_run": "Our DFT code, r²SCAN+rVV10 single point with independent-particle optics (2 atoms, 7×7×7 k-mesh, 11 empty bands): 15 s on 4 vCPUs (Intel Xeon)", "time_is_shared_with": ["r²SCAN+rVV10 with independent particles and HSE06's gap", "r²SCAN+rVV10 with independent particles and HSE06's gap, at 589 nm"]}, {"method": "r²SCAN0", "program": "our DFT code", "structure_from": "r²SCAN0", "calculation": "the dielectric response", "qualified_as": {"refractive index": "of the electrons alone, at long wavelengths; not at the measured wavelength"}, "values": {"electronic permittivity": 3.67, "refractive index": 1.92}, "minus_measured": {"electronic permittivity": -0.13}, "vCPU_hours": 0.17, "longest_run": "Our DFT code, r²SCAN0 DFPT Γ-point phonons with their ground state (2 atoms, 6×6×6 k-mesh): 18 s on 16 vCPUs (Intel Xeon)"}, {"method": "r²SCANh", "program": "our DFT code", "structure_from": "r²SCANh", "calculation": "the dielectric response", "qualified_as": {"refractive index": "of the electrons alone, at long wavelengths; not at the measured wavelength"}, "values": {"electronic permittivity": 3.74, "refractive index": 1.93}, "minus_measured": {"electronic permittivity": -0.06}, "vCPU_hours": 0.2, "longest_run": "Our DFT code, r²SCANh DFPT Γ-point phonons with their ground state (2 atoms, 6×6×6 k-mesh): 20 s on 16 vCPUs (Intel Xeon)"}], "GW and the Bethe–Salpeter equation": [{"method": "r²SCAN+rVV10 with independent particles and G₀W₀'s gap", "program": "our DFT code", "structure_from": "r²SCAN+rVV10", "calculation": "an absorption spectrum", "values": {"electronic permittivity": 3.72}, "minus_measured": {"electronic permittivity": -0.08}, "vCPU_hours": 0.76, "longest_run": "Our DFT code, G₀W₀@r²SCAN quasiparticle energies with their ground state (2 atoms, 2×2×2 k-mesh, 1,780 bands, 600 eV screening cutoff): 7.5 min on 4 vCPUs (Intel Xeon)", "time_is_shared_with": ["r²SCAN+rVV10 with independent particles and G₀W₀'s gap, at 589 nm", "r²SCAN+rVV10 with independent particles and G₀W₀'s gap, at long wavelengths"]}, {"method": "r²SCAN+rVV10 with independent particles and G₀W₀'s gap, at 589 nm", "program": "our DFT code", "structure_from": "r²SCAN+rVV10", "calculation": "an absorption spectrum", "notes": ["A shift to G₀W₀'s gap, with no excitons to draw the absorption back down, tends to make the index and its dispersion too low, most where the gap is wide."], "values": {"refractive index": 1.97}, "minus_measured": {"refractive index": 0.01}, "vCPU_hours": 0.76, "longest_run": "Our DFT code, G₀W₀@r²SCAN quasiparticle energies with their ground state (2 atoms, 2×2×2 k-mesh, 1,780 bands, 600 eV screening cutoff): 7.5 min on 4 vCPUs (Intel Xeon)", "time_is_shared_with": ["r²SCAN+rVV10 with independent particles and G₀W₀'s gap", "r²SCAN+rVV10 with independent particles and G₀W₀'s gap, at long wavelengths"]}, {"method": "r²SCAN+rVV10 with independent particles and G₀W₀'s gap, at long wavelengths", "program": "our DFT code", "structure_from": "r²SCAN+rVV10", "calculation": "an absorption spectrum", "qualified_as": {"refractive index": "not at the measured wavelength"}, "notes": ["A shift to G₀W₀'s gap, with no excitons to draw the absorption back down, tends to make the index and its dispersion too low, most where the gap is wide."], "values": {"refractive index": 1.93}, "vCPU_hours": 0.76, "longest_run": "Our DFT code, G₀W₀@r²SCAN quasiparticle energies with their ground state (2 atoms, 2×2×2 k-mesh, 1,780 bands, 600 eV screening cutoff): 7.5 min on 4 vCPUs (Intel Xeon)", "time_is_shared_with": ["r²SCAN+rVV10 with independent particles and G₀W₀'s gap", "r²SCAN+rVV10 with independent particles and G₀W₀'s gap, at 589 nm"]}]}}